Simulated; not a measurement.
{"formula": "Ga2O3", "space_group": "C2/m", "property": "sound and Debye temperature", "units": {"Debye temperature": "K"}, "notes": ["The starting structure is a measured one from the Crystallography Open Database, with 10 atoms in the primitive cell.", "A method without structure_from relaxed the crystal itself. Its time sums all of its runs on this crystal, with any search of magnetic orders. A method with structure_from starts from that ground state, whose runs its time leaves out, and so does one with relaxed_again_from, which then relaxes the crystal by its own method. Runs on elements and free atoms, which many crystals share, are mostly left out too. Machines differ, so like runs' times can differ severalfold. K-points are counted before symmetry."], "measured": [{"quantity": "Debye temperature", "value": 562, "conditions": "from the elastic constants, on a single crystal", "source": "Adachi et al., Journal of Applied Physics, 2018"}], "calculated": {"hybrid functionals": [{"method": "B3LYP, from the polycrystal's moduli", "program": "dft", "structure_from": "B3LYP", "calculation": "small strains in a hybrid", "notes": ["The DFT code strained the relaxed crystal in B3LYP. Its stresses are corrected for a coarse k-mesh by runs of r²SCAN."], "values": {"Debye temperature": 548}, "minus_measured": {"Debye temperature": -14}, "vCPU_hours": 3.8, "longest_run": "B3LYP relaxation in a fixed cell for the elastic constants (10 atoms, 72 k-points, 4 steps): 2.7 min on 16 vCPUs (Intel Xeon)"}, {"method": "HSE06+D3, from the polycrystal's moduli", "program": "dft", "structure_from": "HSE06+D3", "calculation": "small strains in HSE06", "notes": ["The DFT code strained the relaxed crystal in HSE06+D3. Its stresses are corrected for a coarse k-mesh by runs of r²SCAN+rVV10."], "values": {"Debye temperature": 563}, "minus_measured": {"Debye temperature": 1}, "vCPU_hours": 5.0, "longest_run": "HSE06+D3 relaxation in a fixed cell for the elastic constants (10 atoms, 36 k-points, 4 steps): 2.3 min on 16 vCPUs (Intel Xeon)"}, {"method": "HSE06, from the polycrystal's moduli", "program": "dft", "structure_from": "HSE06", "calculation": "small strains in HSE06", "notes": ["The DFT code strained the relaxed crystal in HSE06. Its stresses are corrected for a coarse k-mesh by runs of r²SCAN."], "values": {"Debye temperature": 558}, "minus_measured": {"Debye temperature": -4}, "vCPU_hours": 3.7, "longest_run": "HSE06 relaxation in a fixed cell for the elastic constants (10 atoms, 36 k-points, 4 steps): 1.7 min on 16 vCPUs (Intel Xeon)"}, {"method": "HSEsol, from the polycrystal's moduli", "program": "dft", "structure_from": "HSEsol", "calculation": "small strains in a hybrid", "notes": ["The DFT code strained the relaxed crystal in HSEsol. Its stresses are corrected for a coarse k-mesh by runs of r²SCAN."], "values": {"Debye temperature": 566}, "minus_measured": {"Debye temperature": 4}, "vCPU_hours": 2.9, "longest_run": "HSEsol relaxation in a fixed cell for the elastic constants (10 atoms, 36 k-points, 5 steps): 2.6 min on 16 vCPUs (AMD EPYC)"}, {"method": "PBE0, from the polycrystal's moduli", "program": "dft", "structure_from": "PBE0", "calculation": "small strains in a hybrid", "notes": ["The DFT code strained the relaxed crystal in PBE0. Its stresses are corrected for a coarse k-mesh by runs of r²SCAN."], "values": {"Debye temperature": 558}, "minus_measured": {"Debye temperature": -4}, "vCPU_hours": 2.7, "longest_run": "PBE0 relaxation in a fixed cell for the elastic constants (10 atoms, 36 k-points, 5 steps): 1.8 min on 16 vCPUs (Intel Xeon)"}, {"method": "r²SCAN0, from the polycrystal's moduli", "program": "dft", "structure_from": "r²SCAN0", "calculation": "small strains in a hybrid", "notes": ["The DFT code strained the relaxed crystal in r²SCAN0. Its stresses are corrected for a coarse k-mesh by runs of r²SCAN."], "values": {"Debye temperature": 579}, "minus_measured": {"Debye temperature": 17}, "vCPU_hours": 3.0, "longest_run": "r²SCAN0 relaxation in a fixed cell for the elastic constants (10 atoms, 36 k-points, 5 steps): 89 s on 16 vCPUs (Intel Xeon)"}, {"method": "r²SCANh, from the polycrystal's moduli", "program": "dft", "structure_from": "r²SCANh", "calculation": "small strains in a hybrid", "notes": ["The DFT code strained the relaxed crystal in r²SCANh. Its stresses are corrected for a coarse k-mesh by runs of r²SCAN."], "values": {"Debye temperature": 566}, "minus_measured": {"Debye temperature": 4}, "vCPU_hours": 2.6, "longest_run": "r²SCANh relaxation in a fixed cell for the elastic constants (10 atoms, 36 k-points, 4 steps): 91 s on 16 vCPUs (Intel Xeon)"}]}}